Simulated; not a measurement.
{"formula": "Li2ZrF6", "space_group": "P-31m", "property": "cell", "units": {"volume": "Å³ per atom", "a": "Å", "c": "Å"}, "notes": ["The measured volume is a single paper's, mostly at room temperature, and other papers' can differ from it by 1 or 2%.", "A calculated cell leaves out zero-point and thermal expansion, unless its method names them.", "The starting structure is a measured one from the Crystallography Open Database, with 9 atoms in the primitive cell.", "A method without structure_from relaxed the crystal itself. Its time sums all of its runs on this crystal, with any search of magnetic orders. A method with structure_from starts from that ground state, whose runs its time leaves out, and so does one with relaxed_again_from, which then relaxes the crystal by its own method. Runs on elements and free atoms, which many crystals share, are mostly left out too. Machines differ, so like runs' times can differ severalfold. K-points are counted before symmetry."], "measured": [{"quantity": "volume", "value": 11.09, "conditions": "at an unlisted temperature", "source": "Brunton, Acta Crystallographica B 29, 2294, 1973; COD 2106851"}, {"quantity": "a", "value": 4.973, "conditions": "at an unlisted temperature", "source": "Brunton, Acta Crystallographica B 29, 2294, 1973; COD 2106851"}, {"quantity": "c", "value": 4.658, "conditions": "at an unlisted temperature", "source": "Brunton, Acta Crystallographica B 29, 2294, 1973; COD 2106851"}], "calculated": {"the local density approximation": [{"method": "LDA", "program": "our DFT code", "values": {"volume": 10.32, "a": 4.851, "c": 4.56}, "minus_measured": {"volume": -0.77, "a": -0.122, "c": -0.098}, "volume_above_measured_percent": -6.9, "vCPU_hours": 0.026, "longest_run": "Our DFT code, LDA relaxation (9 atoms, 5×5×5 k-mesh, 6 steps): 5 s on 4 vCPUs (AMD EPYC)"}], "GGAs": [{"method": "BLYP", "program": "our DFT code", "values": {"volume": 11.77, "a": 5.085, "c": 4.73}, "minus_measured": {"volume": 0.68, "a": 0.112, "c": 0.072}, "volume_above_measured_percent": 6.2, "vCPU_hours": 0.026, "longest_run": "Our DFT code, BLYP relaxation (9 atoms, 5×5×5 k-mesh, 6 steps): 5 s on 4 vCPUs (AMD EPYC)"}, {"method": "PBE", "program": "our DFT code", "values": {"volume": 11.57, "a": 5.059, "c": 4.7}, "minus_measured": {"volume": 0.48, "a": 0.086, "c": 0.042}, "volume_above_measured_percent": 4.4, "vCPU_hours": 0.026, "longest_run": "Our DFT code, PBE single point (9 atoms, 8×8×8 k-mesh): 5 s on 4 vCPUs (AMD EPYC)"}, {"method": "PBEsol", "program": "our DFT code", "values": {"volume": 11.06, "a": 4.978, "c": 4.638}, "minus_measured": {"volume": -0.03, "a": 0.005, "c": -0.02}, "volume_above_measured_percent": -0.2, "vCPU_hours": 0.024, "longest_run": "Our DFT code, PBEsol single point (9 atoms, 5×5×5 k-mesh, spin-polarised): 4 s on 4 vCPUs (AMD EPYC)"}, {"method": "revPBE", "program": "our DFT code", "values": {"volume": 12.23, "a": 5.164, "c": 4.765}, "minus_measured": {"volume": 1.14, "a": 0.191, "c": 0.107}, "volume_above_measured_percent": 10.3, "vCPU_hours": 0.022, "longest_run": "Our DFT code, revPBE relaxation (9 atoms, 5×5×5 k-mesh, 6 steps): 5 s on 4 vCPUs (AMD EPYC)"}, {"method": "RPBE", "program": "our DFT code", "values": {"volume": 12.34, "a": 5.18, "c": 4.779}, "minus_measured": {"volume": 1.25, "a": 0.207, "c": 0.121}, "volume_above_measured_percent": 11.3, "vCPU_hours": 0.026, "longest_run": "Our DFT code, RPBE relaxation (9 atoms, 5×5×5 k-mesh, 6 steps): 5 s on 4 vCPUs (AMD EPYC)"}], "GGAs with dispersion forces": [{"method": "BEEF-vdW", "program": "VASP 6.6.1", "values": {"volume": 11.82, "a": 5.092, "c": 4.737}, "minus_measured": {"volume": 0.73, "a": 0.119, "c": 0.079}, "volume_above_measured_percent": 6.6}, {"method": "optB86b-vdW", "program": "VASP 6.6.1", "values": {"volume": 11.16, "a": 4.987, "c": 4.662}, "minus_measured": {"volume": 0.07, "a": 0.014, "c": 0.004}, "volume_above_measured_percent": 0.6}, {"method": "optB88-vdW", "program": "VASP 6.6.1", "values": {"volume": 11.15, "a": 4.983, "c": 4.664}, "minus_measured": {"volume": 0.06, "a": 0.01, "c": 0.006}, "volume_above_measured_percent": 0.5}, {"method": "PBE+D3", "program": "our DFT code", "values": {"volume": 11.2, "a": 4.996, "c": 4.665}, "minus_measured": {"volume": 0.11, "a": 0.023, "c": 0.007}, "volume_above_measured_percent": 1.1, "vCPU_hours": 0.028, "longest_run": "Our DFT code, PBE+D3 single point (9 atoms, 8×8×8 k-mesh): 5 s on 4 vCPUs (AMD EPYC)"}, {"method": "rev-vdW-DF2", "program": "VASP 6.6.1", "values": {"volume": 11.2, "a": 4.994, "c": 4.666}, "minus_measured": {"volume": 0.11, "a": 0.021, "c": 0.008}, "volume_above_measured_percent": 1.0}, {"method": "revPBE+D3", "program": "our DFT code", "values": {"volume": 11.42, "a": 5.031, "c": 4.689}, "minus_measured": {"volume": 0.33, "a": 0.058, "c": 0.031}, "volume_above_measured_percent": 3.0, "vCPU_hours": 0.027, "longest_run": "Our DFT code, revPBE+D3 relaxation (9 atoms, 5×5×5 k-mesh, 6 steps): 5 s on 4 vCPUs (AMD EPYC)"}, {"method": "rVV10", "program": "VASP 6.6.1", "values": {"volume": 11.19, "a": 4.987, "c": 4.674}, "minus_measured": {"volume": 0.1, "a": 0.014, "c": 0.016}, "volume_above_measured_percent": 0.9}, {"method": "vdW-DF-cx", "program": "VASP 6.6.1", "values": {"volume": 11.28, "a": 5.011, "c": 4.667}, "minus_measured": {"volume": 0.19, "a": 0.038, "c": 0.009}, "volume_above_measured_percent": 1.7}, {"method": "vdW-DF2", "program": "VASP 6.6.1", "values": {"volume": 11.59, "a": 5.048, "c": 4.726}, "minus_measured": {"volume": 0.5, "a": 0.075, "c": 0.068}, "volume_above_measured_percent": 4.6}, {"method": "vdW-DF3-opt2", "program": "VASP 6.6.1", "values": {"volume": 11.07, "a": 4.973, "c": 4.653}, "minus_measured": {"volume": -0.02, "a": 0.0, "c": -0.005}, "volume_above_measured_percent": -0.1}], "meta-GGAs": [{"method": "LAK", "program": "VASP 6.6.1", "values": {"volume": 10.91, "a": 4.938, "c": 4.65}, "minus_measured": {"volume": -0.18, "a": -0.035, "c": -0.008}, "volume_above_measured_percent": -1.6}, {"method": "MS2", "program": "VASP 6.6.1", "values": {"volume": 10.96, "a": 4.954, "c": 4.641}, "minus_measured": {"volume": -0.13, "a": -0.019, "c": -0.017}, "volume_above_measured_percent": -1.1}, {"method": "r²SCAN", "program": "our DFT code", "values": {"volume": 10.95, "a": 4.951, "c": 4.642}, "minus_measured": {"volume": -0.14, "a": -0.022, "c": -0.016}, "volume_above_measured_percent": -1.2, "vCPU_hours": 0.028, "longest_run": "Our DFT code, r²SCAN relaxation (9 atoms, 5×5×5 k-mesh, 5 steps): 5 s on 4 vCPUs (AMD EPYC)"}, {"method": "r²SCAN+D3", "program": "our DFT code", "values": {"volume": 10.79, "a": 4.924, "c": 4.626}, "minus_measured": {"volume": -0.3, "a": -0.049, "c": -0.032}, "volume_above_measured_percent": -2.6, "vCPU_hours": 0.034, "longest_run": "Our DFT code, r²SCAN+D3 single point with band energies (9 atoms, 5×5×5 k-mesh, bands at 106 k-points): 7 s on 4 vCPUs (AMD EPYC)"}, {"method": "r²SCAN+D4", "program": "our DFT code", "values": {"volume": 10.87, "a": 4.938, "c": 4.633}, "minus_measured": {"volume": -0.22, "a": -0.035, "c": -0.025}, "volume_above_measured_percent": -1.9, "vCPU_hours": 0.03, "longest_run": "Our DFT code, r²SCAN+D4 single point with band energies (9 atoms, 5×5×5 k-mesh, bands at 106 k-points): 6 s on 4 vCPUs (AMD EPYC)"}, {"method": "r²SCAN+rVV10", "program": "our DFT code", "values": {"volume": 10.77, "a": 4.921, "c": 4.624}, "minus_measured": {"volume": -0.32, "a": -0.052, "c": -0.034}, "volume_above_measured_percent": -2.8, "vCPU_hours": 0.032, "longest_run": "Our DFT code, r²SCAN+rVV10 relaxation (9 atoms, 5×5×5 k-mesh, 10 steps): 7 s on 4 vCPUs (AMD EPYC)"}, {"method": "SCAN", "program": "VASP 6.6.1", "values": {"volume": 10.83, "a": 4.93, "c": 4.631}, "minus_measured": {"volume": -0.26, "a": -0.043, "c": -0.027}, "volume_above_measured_percent": -2.3}], "hybrid functionals": [{"method": "B3LYP", "program": "our DFT code", "values": {"volume": 11.31, "a": 5.011, "c": 4.683}, "minus_measured": {"volume": 0.22, "a": 0.038, "c": 0.025}, "volume_above_measured_percent": 2.1, "vCPU_hours": 0.11, "longest_run": "Our DFT code, B3LYP relaxation (9 atoms, 4×4×4 k-mesh, 5 steps): 10 s on 16 vCPUs (AMD EPYC)"}, {"method": "HSE06", "program": "our DFT code", "values": {"volume": 11.16, "a": 4.988, "c": 4.661}, "minus_measured": {"volume": 0.07, "a": 0.015, "c": 0.003}, "volume_above_measured_percent": 0.7, "vCPU_hours": 0.097, "longest_run": "Our DFT code, HSE06 relaxation (9 atoms, 4×4×4 k-mesh, 5 steps): 8 s on 16 vCPUs (AMD EPYC)"}, {"method": "HSE06+D3", "program": "our DFT code", "values": {"volume": 10.78, "a": 4.921, "c": 4.625}, "minus_measured": {"volume": -0.31, "a": -0.052, "c": -0.033}, "volume_above_measured_percent": -2.8, "vCPU_hours": 0.12, "longest_run": "Our DFT code, HSE06+D3 relaxation (9 atoms, 4×4×4 k-mesh, 5 steps): 10 s on 16 vCPUs (AMD EPYC)"}, {"method": "HSEsol", "program": "our DFT code", "values": {"volume": 10.81, "a": 4.933, "c": 4.616}, "minus_measured": {"volume": -0.28, "a": -0.04, "c": -0.042}, "volume_above_measured_percent": -2.5, "vCPU_hours": 0.17, "longest_run": "Our DFT code, HSEsol relaxation (9 atoms, 4×4×4 k-mesh, 4 steps): 21 s on 16 vCPUs (AMD EPYC)"}, {"method": "PBE0", "program": "our DFT code", "values": {"volume": 11.16, "a": 4.989, "c": 4.659}, "minus_measured": {"volume": 0.07, "a": 0.016, "c": 0.001}, "volume_above_measured_percent": 0.6, "vCPU_hours": 0.13, "longest_run": "Our DFT code, PBE0 relaxation (9 atoms, 4×4×4 k-mesh, 6 steps): 16 s on 16 vCPUs (AMD EPYC)"}, {"method": "r²SCAN0", "program": "our DFT code", "values": {"volume": 10.75, "a": 4.919, "c": 4.617}, "minus_measured": {"volume": -0.34, "a": -0.054, "c": -0.041}, "volume_above_measured_percent": -3.0, "vCPU_hours": 0.17, "longest_run": "Our DFT code, r²SCAN0 relaxation (9 atoms, 4×4×4 k-mesh, 6 steps): 22 s on 16 vCPUs (AMD EPYC)"}, {"method": "r²SCANh", "program": "our DFT code", "values": {"volume": 10.87, "a": 4.939, "c": 4.632}, "minus_measured": {"volume": -0.22, "a": -0.034, "c": -0.026}, "volume_above_measured_percent": -1.9, "vCPU_hours": 0.13, "longest_run": "Our DFT code, r²SCANh relaxation (9 atoms, 4×4×4 k-mesh, 6 steps): 14 s on 16 vCPUs (Intel Xeon)"}]}, "without_a_value": [{"methods": ["AM05 in VASP"], "why": "It gave no result. The electrons did not reach self-consistency."}, {"methods": ["revTPSS in VASP"], "why": "Our set-up doesn't run it."}, {"methods": ["r²SCAN-L in VASP"], "why": "Our set-up doesn't run it."}, {"methods": ["OFR2 in VASP"], "why": "Our set-up doesn't run it."}]}